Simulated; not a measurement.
{"formula": "SrSO4", "space_group": "Pnma", "property": "cell", "units": {"volume": "Å³ per atom", "a": "Å", "b": "Å", "c": "Å"}, "notes": ["The measured volume is a single paper's, mostly at room temperature, and other papers' can differ from it by 1 or 2%.", "A calculated cell leaves out zero-point and thermal expansion, unless its method names them.", "The starting structure is a measured one from the Crystallography Open Database, with 24 atoms in the primitive cell.", "A method without structure_from relaxed the crystal itself. Its time sums all of its runs on this crystal, with any search of magnetic orders. A method with structure_from starts from that ground state, whose runs its time leaves out, and so does one with relaxed_again_from, which then relaxes the crystal by its own method. Runs on elements and free atoms, which many crystals share, are mostly left out too. Machines differ, so like runs' times can differ severalfold. K-points are counted before symmetry."], "measured": [{"quantity": "volume", "value": 12.78, "conditions": "at an unlisted temperature", "source": "Jacobsen et al., The Canadian Mineralogist 36, 1053, 1998; COD 9004483"}, {"quantity": "a", "value": 8.355, "conditions": "at an unlisted temperature", "source": "Jacobsen et al., The Canadian Mineralogist 36, 1053, 1998; COD 9004483"}, {"quantity": "b", "value": 5.346, "conditions": "at an unlisted temperature", "source": "Jacobsen et al., The Canadian Mineralogist 36, 1053, 1998; COD 9004483"}, {"quantity": "c", "value": 6.867, "conditions": "at an unlisted temperature", "source": "Jacobsen et al., The Canadian Mineralogist 36, 1053, 1998; COD 9004483"}], "calculated": {"learned potentials": [{"method": "MACE-MPA-0 (a learned potential that was trained on PBE), at its own relaxed structure and not DFT's", "program": "UPET 0.3.1; MACE 0.3.16; ASE 3.30", "calculation": "a look by learned potentials", "values": {"volume": 13.46}, "minus_measured": {"volume": 0.68}, "vCPU_hours": 0.63, "longest_run": "The learned potentials MACE-MPA-0, PET-MAD, PET-OMat and PET-OMATPES, relaxation in each (32 atoms): 1.9 min on 4 vCPUs (AMD EPYC)", "time_is_shared_with": ["PET-MAD", "PET-OMATPES", "PET-OMat"]}, {"method": "PET-MAD (a learned potential that was trained on r²SCAN), at its own relaxed structure and not DFT's", "program": "UPET 0.3.1; MACE 0.3.16; ASE 3.30", "calculation": "a look by learned potentials", "values": {"volume": 12.78}, "minus_measured": {"volume": 0.0}, "vCPU_hours": 0.63, "longest_run": "The learned potentials MACE-MPA-0, PET-MAD, PET-OMat and PET-OMATPES, relaxation in each (32 atoms): 1.9 min on 4 vCPUs (AMD EPYC)", "time_is_shared_with": ["PET-OMATPES", "PET-OMat", "MACE-MPA-0"]}, {"method": "PET-OMat (a learned potential that was trained on PBE), at its own relaxed structure and not DFT's", "program": "UPET 0.3.1; MACE 0.3.16; ASE 3.30", "calculation": "a look by learned potentials", "values": {"volume": 13.4}, "minus_measured": {"volume": 0.62}, "vCPU_hours": 0.63, "longest_run": "The learned potentials MACE-MPA-0, PET-MAD, PET-OMat and PET-OMATPES, relaxation in each (32 atoms): 1.9 min on 4 vCPUs (AMD EPYC)", "time_is_shared_with": ["PET-MAD", "PET-OMATPES", "MACE-MPA-0"]}, {"method": "PET-OMATPES (a learned potential that was trained on r²SCAN), at its own relaxed structure and not DFT's", "program": "UPET 0.3.1; MACE 0.3.16; ASE 3.30", "calculation": "a look by learned potentials", "values": {"volume": 12.76}, "minus_measured": {"volume": -0.02}, "vCPU_hours": 0.63, "longest_run": "The learned potentials MACE-MPA-0, PET-MAD, PET-OMat and PET-OMATPES, relaxation in each (32 atoms): 1.9 min on 4 vCPUs (AMD EPYC)", "time_is_shared_with": ["PET-MAD", "PET-OMat", "MACE-MPA-0"]}], "the local density approximation": [{"method": "LDA", "program": "our DFT code", "values": {"volume": 12.07, "a": 8.204, "b": 5.233, "c": 6.747}, "minus_measured": {"volume": -0.71, "a": -0.151, "b": -0.113, "c": -0.12}, "volume_above_measured_percent": -5.6, "vCPU_hours": 0.12, "longest_run": "Our DFT code, LDA relaxation (24 atoms, 36 k-points, 8 steps): 37 s on 4 vCPUs (Intel Xeon)"}], "GGAs": [{"method": "AM05", "program": "VASP 6.6.1", "values": {"volume": 13.01, "a": 8.382, "b": 5.394, "c": 6.904}, "minus_measured": {"volume": 0.23, "a": 0.027, "b": 0.048, "c": 0.037}, "volume_above_measured_percent": 1.8}, {"method": "BLYP", "program": "our DFT code", "values": {"volume": 13.9, "a": 8.528, "b": 5.561, "c": 7.033}, "minus_measured": {"volume": 1.12, "a": 0.173, "b": 0.215, "c": 0.166}, "volume_above_measured_percent": 8.8, "vCPU_hours": 0.18, "longest_run": "Our DFT code, BLYP relaxation (24 atoms, 36 k-points, 10 steps): 53 s on 4 vCPUs (Intel Xeon)"}, {"method": "PBE", "program": "VASP 6.6.1", "values": {"volume": 13.42, "a": 8.46, "b": 5.461, "c": 6.971}, "minus_measured": {"volume": 0.64, "a": 0.105, "b": 0.115, "c": 0.104}, "volume_above_measured_percent": 5.0}, {"method": "PBE", "program": "our DFT code", "values": {"volume": 13.42, "a": 8.458, "b": 5.463, "c": 6.973}, "minus_measured": {"volume": 0.64, "a": 0.103, "b": 0.117, "c": 0.106}, "volume_above_measured_percent": 5.0, "vCPU_hours": 0.11, "longest_run": "Our DFT code, PBE relaxation (24 atoms, 36 k-points, 9 steps): 41 s on 4 vCPUs (AMD EPYC)"}, {"method": "PBEsol", "program": "our DFT code", "values": {"volume": 12.71, "a": 8.327, "b": 5.339, "c": 6.858}, "minus_measured": {"volume": -0.07, "a": -0.028, "b": -0.007, "c": -0.009}, "volume_above_measured_percent": -0.6, "vCPU_hours": 0.12, "longest_run": "Our DFT code, PBEsol relaxation (24 atoms, 36 k-points, 8 steps): 37 s on 4 vCPUs (Intel Xeon)"}, {"method": "PBEsol", "program": "VASP 6.6.1", "values": {"volume": 12.72, "a": 8.337, "b": 5.339, "c": 6.86}, "minus_measured": {"volume": -0.06, "a": -0.018, "b": -0.007, "c": -0.007}, "volume_above_measured_percent": -0.4}, {"method": "revPBE", "program": "our DFT code", "values": {"volume": 14.04, "a": 8.568, "b": 5.565, "c": 7.07}, "minus_measured": {"volume": 1.26, "a": 0.213, "b": 0.219, "c": 0.203}, "volume_above_measured_percent": 9.9, "vCPU_hours": 0.31, "longest_run": "Our DFT code, revPBE relaxation (24 atoms, 36 k-points, 8 steps): 2.1 min on 4 vCPUs (Intel Xeon)"}, {"method": "RPBE", "program": "our DFT code", "values": {"volume": 14.25, "a": 8.605, "b": 5.598, "c": 7.1}, "minus_measured": {"volume": 1.47, "a": 0.25, "b": 0.252, "c": 0.233}, "volume_above_measured_percent": 11.5, "vCPU_hours": 0.2, "longest_run": "Our DFT code, RPBE relaxation (24 atoms, 36 k-points, 11 steps): 56 s on 4 vCPUs (Intel Xeon)"}], "GGAs with dispersion forces": [{"method": "BEEF-vdW", "program": "VASP 6.6.1", "values": {"volume": 13.67, "a": 8.494, "b": 5.498, "c": 7.023}, "minus_measured": {"volume": 0.89, "a": 0.139, "b": 0.152, "c": 0.156}, "volume_above_measured_percent": 6.9}, {"method": "optB86b-vdW", "program": "VASP 6.6.1", "values": {"volume": 12.82, "a": 8.362, "b": 5.347, "c": 6.883}, "minus_measured": {"volume": 0.04, "a": 0.007, "b": 0.001, "c": 0.016}, "volume_above_measured_percent": 0.3}, {"method": "optB88-vdW", "program": "VASP 6.6.1", "values": {"volume": 12.91, "a": 8.371, "b": 5.368, "c": 6.894}, "minus_measured": {"volume": 0.13, "a": 0.016, "b": 0.022, "c": 0.027}, "volume_above_measured_percent": 1.0}, {"method": "PBE+D3", "program": "our DFT code", "values": {"volume": 12.97, "a": 8.373, "b": 5.385, "c": 6.904}, "minus_measured": {"volume": 0.19, "a": 0.018, "b": 0.039, "c": 0.037}, "volume_above_measured_percent": 1.5, "vCPU_hours": 0.16, "longest_run": "Our DFT code, PBE+D3 relaxation (24 atoms, 36 k-points, 7 steps): 75 s on 4 vCPUs (Intel Xeon)"}, {"method": "rev-vdW-DF2", "program": "VASP 6.6.1", "values": {"volume": 12.86, "a": 8.367, "b": 5.357, "c": 6.888}, "minus_measured": {"volume": 0.08, "a": 0.012, "b": 0.011, "c": 0.021}, "volume_above_measured_percent": 0.7}, {"method": "revPBE+D3", "program": "our DFT code", "values": {"volume": 13.11, "a": 8.384, "b": 5.415, "c": 6.931}, "minus_measured": {"volume": 0.33, "a": 0.029, "b": 0.069, "c": 0.064}, "volume_above_measured_percent": 2.6, "vCPU_hours": 0.19, "longest_run": "Our DFT code, revPBE+D3 single point (24 atoms, 36 k-points, spin-polarised): 40 s on 4 vCPUs (Intel Xeon)"}, {"method": "rVV10", "program": "VASP 6.6.1", "values": {"volume": 13.01, "a": 8.394, "b": 5.388, "c": 6.907}, "minus_measured": {"volume": 0.23, "a": 0.039, "b": 0.042, "c": 0.04}, "volume_above_measured_percent": 1.8}, {"method": "vdW-DF-cx", "program": "VASP 6.6.1", "values": {"volume": 12.76, "a": 8.349, "b": 5.336, "c": 6.874}, "minus_measured": {"volume": -0.02, "a": -0.006, "b": -0.01, "c": 0.007}, "volume_above_measured_percent": -0.1}, {"method": "vdW-DF2", "program": "VASP 6.6.1", "values": {"volume": 13.65, "a": 8.496, "b": 5.495, "c": 7.017}, "minus_measured": {"volume": 0.87, "a": 0.141, "b": 0.149, "c": 0.15}, "volume_above_measured_percent": 6.8}, {"method": "vdW-DF3-opt2", "program": "VASP 6.6.1", "values": {"volume": 12.75, "a": 8.347, "b": 5.337, "c": 6.868}, "minus_measured": {"volume": -0.03, "a": -0.008, "b": -0.009, "c": 0.001}, "volume_above_measured_percent": -0.2}], "meta-GGAs": [{"method": "LAK", "program": "VASP 6.6.1", "values": {"volume": 12.89, "a": 8.386, "b": 5.354, "c": 6.89}, "minus_measured": {"volume": 0.11, "a": 0.031, "b": 0.008, "c": 0.023}, "volume_above_measured_percent": 0.9}, {"method": "MS2", "program": "VASP 6.6.1", "values": {"volume": 12.82, "a": 8.367, "b": 5.348, "c": 6.878}, "minus_measured": {"volume": 0.04, "a": 0.012, "b": 0.002, "c": 0.011}, "volume_above_measured_percent": 0.3}, {"method": "revTPSS", "program": "VASP 6.6.1", "values": {"volume": 12.99, "a": 8.407, "b": 5.367, "c": 6.91}, "minus_measured": {"volume": 0.21, "a": 0.052, "b": 0.021, "c": 0.043}, "volume_above_measured_percent": 1.6}, {"method": "r²SCAN", "program": "our DFT code", "values": {"volume": 12.84, "a": 8.361, "b": 5.353, "c": 6.884}, "minus_measured": {"volume": 0.06, "a": 0.006, "b": 0.007, "c": 0.017}, "volume_above_measured_percent": 0.4, "vCPU_hours": 0.47, "longest_run": "Our DFT code, r²SCAN single point (24 atoms, 36 k-points, spin-polarised): 89 s on 4 vCPUs (Intel Xeon)"}, {"method": "r²SCAN", "program": "VASP 6.6.1", "values": {"volume": 12.82, "a": 8.357, "b": 5.351, "c": 6.88}, "minus_measured": {"volume": 0.04, "a": 0.002, "b": 0.005, "c": 0.013}, "volume_above_measured_percent": 0.3}, {"method": "r²SCAN", "program": "ABINIT 10.8.3", "values": {"volume": 12.82, "a": 8.354, "b": 5.355, "c": 6.88}, "minus_measured": {"volume": 0.04, "a": -0.001, "b": 0.009, "c": 0.013}, "volume_above_measured_percent": 0.3}, {"method": "r²SCAN+D3", "program": "our DFT code", "values": {"volume": 12.64, "a": 8.325, "b": 5.318, "c": 6.851}, "minus_measured": {"volume": -0.14, "a": -0.03, "b": -0.028, "c": -0.016}, "volume_above_measured_percent": -1.1, "vCPU_hours": 0.56, "longest_run": "Our DFT code, r²SCAN+D3 relaxation (24 atoms, 36 k-points, 7 steps): 87 s on 16 vCPUs (Intel Xeon)"}, {"method": "r²SCAN+D4", "program": "our DFT code", "values": {"volume": 12.68, "a": 8.331, "b": 5.327, "c": 6.858}, "minus_measured": {"volume": -0.1, "a": -0.024, "b": -0.019, "c": -0.009}, "volume_above_measured_percent": -0.8, "vCPU_hours": 0.33, "longest_run": "Our DFT code, r²SCAN+D4 single point with band energies (24 atoms, 36 k-points, bands at 73 k-points): 37 s on 16 vCPUs (Intel Xeon)"}, {"method": "r²SCAN+rVV10", "program": "our DFT code", "values": {"volume": 12.59, "a": 8.318, "b": 5.306, "c": 6.843}, "minus_measured": {"volume": -0.19, "a": -0.037, "b": -0.04, "c": -0.024}, "volume_above_measured_percent": -1.5, "vCPU_hours": 0.51, "longest_run": "Our DFT code, r²SCAN+rVV10 single point (24 atoms, 36 k-points, spin-polarised): 1.8 min on 4 vCPUs (Intel Xeon)"}, {"method": "SCAN", "program": "VASP 6.6.1", "values": {"volume": 12.62, "a": 8.312, "b": 5.319, "c": 6.85}, "minus_measured": {"volume": -0.16, "a": -0.043, "b": -0.027, "c": -0.017}, "volume_above_measured_percent": -1.3}], "hybrid functionals": [{"method": "B3LYP", "program": "our DFT code", "values": {"volume": 13.42, "a": 8.427, "b": 5.49, "c": 6.961}, "minus_measured": {"volume": 0.64, "a": 0.072, "b": 0.144, "c": 0.094}, "volume_above_measured_percent": 5.0, "vCPU_hours": 2.5, "longest_run": "Our DFT code, B3LYP relaxation (24 atoms, 12 k-points, 7 steps): 6.5 min on 16 vCPUs (Intel Xeon)"}, {"method": "HSE06", "program": "our DFT code", "values": {"volume": 13.05, "a": 8.376, "b": 5.415, "c": 6.905}, "minus_measured": {"volume": 0.27, "a": 0.021, "b": 0.069, "c": 0.038}, "volume_above_measured_percent": 2.1, "vCPU_hours": 3.0, "longest_run": "Our DFT code, HSE06 relaxation (24 atoms, 12 k-points, 8 steps): 8.2 min on 16 vCPUs (Intel Xeon)"}, {"method": "HSE06", "program": "VASP 6.6.1", "values": {"volume": 13.05, "a": 8.378, "b": 5.413, "c": 6.905}, "minus_measured": {"volume": 0.27, "a": 0.023, "b": 0.067, "c": 0.038}, "volume_above_measured_percent": 2.1}, {"method": "HSE06+D3", "program": "our DFT code", "values": {"volume": 12.55, "a": 8.282, "b": 5.326, "c": 6.83}, "minus_measured": {"volume": -0.23, "a": -0.073, "b": -0.02, "c": -0.037}, "volume_above_measured_percent": -1.8, "vCPU_hours": 2.1, "longest_run": "Our DFT code, HSE06+D3 relaxation (24 atoms, 12 k-points, 7 steps): 4.0 min on 16 vCPUs (Intel Xeon)"}, {"method": "HSEsol", "program": "our DFT code", "values": {"volume": 12.52, "a": 8.278, "b": 5.322, "c": 6.82}, "minus_measured": {"volume": -0.26, "a": -0.077, "b": -0.024, "c": -0.047}, "volume_above_measured_percent": -2.0, "vCPU_hours": 2.8, "longest_run": "Our DFT code, HSEsol relaxation (24 atoms, 12 k-points, 7 steps): 7.7 min on 16 vCPUs (Intel Xeon)"}, {"method": "PBE0", "program": "our DFT code", "values": {"volume": 13.02, "a": 8.37, "b": 5.409, "c": 6.901}, "minus_measured": {"volume": 0.24, "a": 0.015, "b": 0.063, "c": 0.034}, "volume_above_measured_percent": 1.9, "vCPU_hours": 1.6, "longest_run": "Our DFT code, PBE0 relaxation (24 atoms, 12 k-points, 8 steps): 2.8 min on 16 vCPUs (Intel Xeon)"}, {"method": "r²SCAN0", "program": "our DFT code", "values": {"volume": 12.66, "a": 8.312, "b": 5.337, "c": 6.847}, "minus_measured": {"volume": -0.12, "a": -0.043, "b": -0.009, "c": -0.02}, "volume_above_measured_percent": -1.0, "vCPU_hours": 2.4, "longest_run": "Our DFT code, r²SCAN0 relaxation (24 atoms, 12 k-points, 8 steps): 5.5 min on 16 vCPUs (Intel Xeon)"}, {"method": "r²SCANh", "program": "our DFT code", "values": {"volume": 12.76, "a": 8.339, "b": 5.348, "c": 6.869}, "minus_measured": {"volume": -0.02, "a": -0.016, "b": 0.002, "c": 0.002}, "volume_above_measured_percent": -0.1, "vCPU_hours": 2.1, "longest_run": "Our DFT code, r²SCANh relaxation (24 atoms, 12 k-points, 5 steps): 4.3 min on 16 vCPUs (Intel Xeon)"}]}, "without_a_value": [{"methods": ["r²SCAN-L in VASP"], "why": "Our set-up doesn't run it."}, {"methods": ["OFR2 in VASP"], "why": "Our set-up doesn't run it."}]}